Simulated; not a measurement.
{"formula": "Ti3SiC2", "space_group": "P6_3/mmc", "property": "heat capacity and entropy", "units": {"heat capacity": "J/(K·mol of atoms)"}, "notes": ["A measured heat capacity is at constant pressure, and so tends to lie above one at constant volume. It also includes any share of the spins and of the conduction electrons.", "The starting structure is a measured one from the Crystallography Open Database, with 12 atoms in the primitive cell.", "A method without structure_from relaxed the crystal itself. Its time sums all of its runs on this crystal, with any search of magnetic orders. A method with structure_from starts from that ground state, whose runs its time leaves out, and so does one with relaxed_again_from, which then relaxes the crystal by its own method. Runs on elements and free atoms, which many crystals share, are mostly left out too. Machines differ, so like runs' times can differ severalfold. K-points are counted before symmetry."], "measured": [{"quantity": "heat capacity", "value": 18.33, "conditions": "at room temperature", "source": "Barsoum et al., Journal of Physics and Chemistry of Solids, 1999"}], "calculated": {"learned potentials": [{"method": "PET-OMAD, quasi-harmonic to first order, at constant pressure, on a structure that the potential relaxed and DFT didn't, at 300 K", "program": "the learned potential PET-OMAD", "relaxed_again_from": "r²SCAN", "calculation": "quasi-harmonic phonons in a learned potential", "values": {"heat capacity": 18.7}, "minus_measured": {"heat capacity": 0.4}, "vCPU_hours": 0.21, "longest_run": "The learned potential PET-OMAD, relaxation, and quasi-harmonic phonons in supercells (12-atom unit cell): 3.0 min on 4 vCPUs (Intel Xeon)"}, {"method": "PET-OMat, quasi-harmonic to first order, at constant pressure, on a structure that the potential relaxed and DFT didn't, at 300 K", "program": "the learned potential PET-OMat", "relaxed_again_from": "r²SCAN", "calculation": "quasi-harmonic phonons in a learned potential", "values": {"heat capacity": 18.9}, "minus_measured": {"heat capacity": 0.6}, "vCPU_hours": 0.2, "longest_run": "The learned potential PET-OMat, relaxation, and quasi-harmonic phonons in supercells (12-atom unit cell): 2.8 min on 4 vCPUs (Intel Xeon)"}], "GGAs": [{"method": "PBEsol, quasi-harmonic to first order, at constant pressure, with the electrons' part, if any, at 300 K, on the crystal relaxed again in that", "program": "The DFT code; the learned potential PET-OMAD; the learned potential PET-MAD; the learned potential PET-OMat", "relaxed_again_from": "r²SCAN", "calculation": "quasi-harmonic phonons", "notes": ["Learned potentials only chose its wavevectors and screened its stability."], "values": {"heat capacity": 18.8}, "minus_measured": {"heat capacity": 0.5}, "vCPU_hours": 7.6, "longest_run": "PBEsol single point (48 atoms, 54 k-points): 46 s on 16 vCPUs (Intel Xeon)", "notes_on_the_results": {"notes": ["The crystal is stable throughout the zone in the learned potentials PET-OMAD and PET-OMat, on structures that the potentials relaxed and DFT didn't. But in the learned potential PET-MAD, which relaxes the structure in place of DFT, the crystal has an imaginary mode of 44i cm⁻¹ at rest or under a slight strain."]}}], "meta-GGAs": [{"method": "r²SCAN, quasi-harmonic to first order, at constant pressure, with the electrons' part, if any, at 300 K", "program": "The DFT code; the learned potential PET-OMAD; the learned potential PET-MAD; the learned potential PET-OMat", "structure_from": "r²SCAN", "calculation": "quasi-harmonic phonons", "notes": ["Learned potentials only chose its wavevectors and screened its stability."], "values": {"heat capacity": 18.9}, "minus_measured": {"heat capacity": 0.6}, "vCPU_hours": 17, "longest_run": "r²SCAN single point (48 atoms, 54 k-points): 1.7 min on 16 vCPUs (Intel Xeon)", "notes_on_the_results": {"notes": ["The crystal is stable throughout the zone in the learned potentials PET-OMAD and PET-OMat, on structures that the potentials relaxed and DFT didn't. But in the learned potential PET-MAD, which relaxes the structure in place of DFT, the crystal has an imaginary mode of 44i cm⁻¹ at rest or under a slight strain."]}}]}, "without_a_value": [{"methods": ["quasi-harmonic phonons in a learned potential (potential: PET-MAD), on r²SCAN"], "why": "It ran, and gave no value of this that we count. Its report says: Thermal expansion, quasi-harmonic to first order, in the learned potential PET-MAD, which learned r²SCAN: not settled, since on a structure that the potential relaxed and DFT didn't, the crystal's phonons, averaged over its pulls and pushes, have an imaginary mode of 44i cm⁻¹ at q = (0.34, 0.32, 0.12), which has 97% of its kinetic energy on Si. It may be unstable, or turn so under a slight strain, but a potential can also invent such a mode."}]}